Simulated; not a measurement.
{"formula": "GaSb", "space_group": "F-43m", "property": "sound and Debye temperature", "units": {"Debye temperature": "K"}, "notes": ["The starting structure is a calculated one from the Materials Project, with 2 atoms in the primitive cell.", "A method without structure_from relaxed the crystal itself. Its time sums all of its runs on this crystal, with any search of magnetic orders. A method with structure_from starts from that ground state, whose runs its time leaves out, and so does one with relaxed_again_from, which then relaxes the crystal by its own method. Runs on elements and free atoms, which many crystals share, are mostly left out too. Machines differ, so like runs' times can differ severalfold. K-points are counted before symmetry."], "measured": [{"quantity": "Debye temperature", "value": 269, "conditions": "from the low-temperature elastic constants, on a single crystal", "source": "Boyle and Sladek, Physical Review B, 1975"}], "calculated": {"the local density approximation": [{"method": "LDA, from the elastic constants", "program": "our DFT code", "structure_from": "LDA", "calculation": "Christoffel's equation for sound", "values": {"Debye temperature": 261}, "minus_measured": {"Debye temperature": -8}, "vCPU_hours": 0.16, "longest_run": "Our DFT code, LDA relaxation in a fixed cell for the elastic constants (2 atoms, 19×19×19 k-mesh, 3 steps): 19 s on 16 vCPUs (Intel Xeon)"}], "GGAs": [{"method": "AM05, from the elastic constants", "program": "VASP 6.6.1", "structure_from": "AM05", "calculation": "Christoffel's equation for sound", "values": {"Debye temperature": 256}, "minus_measured": {"Debye temperature": -13}}, {"method": "BLYP, from the elastic constants", "program": "our DFT code", "structure_from": "BLYP", "calculation": "Christoffel's equation for sound", "values": {"Debye temperature": 238}, "minus_measured": {"Debye temperature": -31}, "vCPU_hours": 0.16, "longest_run": "Our DFT code, BLYP relaxation in a fixed cell for the elastic constants (2 atoms, 18×18×18 k-mesh, 3 steps): 21 s on 16 vCPUs (Intel Xeon)"}, {"method": "PBE, from the elastic constants", "program": "our DFT code", "structure_from": "PBE", "calculation": "Christoffel's equation for sound", "values": {"Debye temperature": 248}, "minus_measured": {"Debye temperature": -21}, "vCPU_hours": 0.24, "longest_run": "Our DFT code, PBE relaxation in a fixed cell for the elastic constants (2 atoms, 19×19×19 k-mesh, 3 steps): 37 s on 16 vCPUs (Intel Xeon)"}, {"method": "PBEsol, from the elastic constants", "program": "our DFT code", "structure_from": "PBEsol", "calculation": "Christoffel's equation for sound", "values": {"Debye temperature": 255}, "minus_measured": {"Debye temperature": -14}, "vCPU_hours": 0.16, "longest_run": "Our DFT code, PBEsol relaxation in a fixed cell for the elastic constants (2 atoms, 19×19×19 k-mesh, 3 steps): 19 s on 16 vCPUs (Intel Xeon)"}, {"method": "revPBE, from the elastic constants", "program": "our DFT code", "structure_from": "revPBE", "calculation": "Christoffel's equation for sound", "values": {"Debye temperature": 245}, "minus_measured": {"Debye temperature": -24}, "vCPU_hours": 0.19, "longest_run": "Our DFT code, revPBE relaxation in a fixed cell for the elastic constants (2 atoms, 19×19×19 k-mesh, 3 steps): 24 s on 16 vCPUs (Intel Xeon)"}, {"method": "RPBE, from the elastic constants", "program": "our DFT code", "structure_from": "RPBE", "calculation": "Christoffel's equation for sound", "values": {"Debye temperature": 244}, "minus_measured": {"Debye temperature": -25}, "vCPU_hours": 0.17, "longest_run": "Our DFT code, RPBE relaxation in a fixed cell for the elastic constants (2 atoms, 19×19×19 k-mesh, 3 steps): 20 s on 16 vCPUs (Intel Xeon)"}], "GGAs with dispersion forces": [{"method": "BEEF-vdW, from the elastic constants", "program": "VASP 6.6.1", "structure_from": "BEEF-vdW", "calculation": "Christoffel's equation for sound", "values": {"Debye temperature": 241}, "minus_measured": {"Debye temperature": -28}}, {"method": "optB86b-vdW, from the elastic constants", "program": "VASP 6.6.1", "structure_from": "optB86b-vdW", "calculation": "Christoffel's equation for sound", "values": {"Debye temperature": 247}, "minus_measured": {"Debye temperature": -22}}, {"method": "optB88-vdW, from the elastic constants", "program": "VASP 6.6.1", "structure_from": "optB88-vdW", "calculation": "Christoffel's equation for sound", "values": {"Debye temperature": 244}, "minus_measured": {"Debye temperature": -25}}, {"method": "PBE+D3, from the elastic constants", "program": "our DFT code", "structure_from": "PBE+D3", "calculation": "Christoffel's equation for sound", "values": {"Debye temperature": 252}, "minus_measured": {"Debye temperature": -17}, "vCPU_hours": 0.15, "longest_run": "Our DFT code, PBE+D3 relaxation in a fixed cell for the elastic constants (2 atoms, 19×19×19 k-mesh, 3 steps): 19 s on 16 vCPUs (Intel Xeon)"}, {"method": "rev-vdW-DF2, from the elastic constants", "program": "VASP 6.6.1", "structure_from": "rev-vdW-DF2", "calculation": "Christoffel's equation for sound", "values": {"Debye temperature": 246}, "minus_measured": {"Debye temperature": -23}}, {"method": "revPBE+D3, from the elastic constants", "program": "our DFT code", "structure_from": "revPBE+D3", "calculation": "Christoffel's equation for sound", "values": {"Debye temperature": 254}, "minus_measured": {"Debye temperature": -15}, "vCPU_hours": 0.13, "longest_run": "Our DFT code, revPBE+D3 relaxation in a fixed cell for the elastic constants (2 atoms, 19×19×19 k-mesh, 3 steps): 17 s on 16 vCPUs (Intel Xeon)"}, {"method": "rVV10, from the elastic constants", "program": "VASP 6.6.1", "structure_from": "rVV10", "calculation": "Christoffel's equation for sound", "values": {"Debye temperature": 239}, "minus_measured": {"Debye temperature": -30}}, {"method": "vdW-DF-cx, from the elastic constants", "program": "VASP 6.6.1", "structure_from": "vdW-DF-cx", "calculation": "Christoffel's equation for sound", "values": {"Debye temperature": 249}, "minus_measured": {"Debye temperature": -20}}, {"method": "vdW-DF2, from the elastic constants", "program": "VASP 6.6.1", "structure_from": "vdW-DF2", "calculation": "Christoffel's equation for sound", "values": {"Debye temperature": 222}, "minus_measured": {"Debye temperature": -47}}, {"method": "vdW-DF3-opt2, from the elastic constants", "program": "VASP 6.6.1", "structure_from": "vdW-DF3-opt2", "calculation": "Christoffel's equation for sound", "values": {"Debye temperature": 246}, "minus_measured": {"Debye temperature": -23}}], "meta-GGAs": [{"method": "LAK, from the elastic constants", "program": "VASP 6.6.1", "structure_from": "LAK", "calculation": "Christoffel's equation for sound", "values": {"Debye temperature": 276}, "minus_measured": {"Debye temperature": 7}}, {"method": "MS2, from the elastic constants", "program": "VASP 6.6.1", "structure_from": "MS2", "calculation": "Christoffel's equation for sound", "values": {"Debye temperature": 260}, "minus_measured": {"Debye temperature": -9}}, {"method": "OFR2, from the elastic constants", "program": "VASP 6.6.1", "structure_from": "OFR2", "calculation": "Christoffel's equation for sound", "values": {"Debye temperature": 263}, "minus_measured": {"Debye temperature": -6}}, {"method": "r²SCAN+D3, from the elastic constants", "program": "our DFT code", "structure_from": "r²SCAN+D3", "calculation": "Christoffel's equation for sound", "values": {"Debye temperature": 270}, "minus_measured": {"Debye temperature": 1}, "vCPU_hours": 0.1, "longest_run": "Our DFT code, r²SCAN+D3 relaxation in a fixed cell for the elastic constants (2 atoms, 1,024 k-points, 3 steps): 62 s on 4 vCPUs (Intel Xeon)"}, {"method": "r²SCAN+D4, from the elastic constants", "program": "our DFT code", "structure_from": "r²SCAN+D4", "calculation": "Christoffel's equation for sound", "values": {"Debye temperature": 270}, "minus_measured": {"Debye temperature": 1}, "vCPU_hours": 0.15, "longest_run": "Our DFT code, r²SCAN+D4 relaxation in a fixed cell for the elastic constants (2 atoms, 1,024 k-points, 3 steps): 65 s on 4 vCPUs (Intel Xeon)"}, {"method": "r²SCAN+rVV10, from the elastic constants", "program": "our DFT code", "structure_from": "r²SCAN+rVV10", "calculation": "Christoffel's equation for sound", "values": {"Debye temperature": 268}, "minus_measured": {"Debye temperature": -1}, "vCPU_hours": 0.16, "longest_run": "Our DFT code, r²SCAN+rVV10 relaxation in a fixed cell for the elastic constants (2 atoms, 1,024 k-points, 3 steps): 1.7 min on 4 vCPUs (Intel Xeon)"}, {"method": "r²SCAN, from the elastic constants", "program": "our DFT code", "structure_from": "r²SCAN", "calculation": "Christoffel's equation for sound", "values": {"Debye temperature": 268}, "minus_measured": {"Debye temperature": -1}, "vCPU_hours": 0.24, "longest_run": "Our DFT code, r²SCAN relaxation in a fixed cell for the elastic constants (2 atoms, 19×19×19 k-mesh, 3 steps): 29 s on 16 vCPUs (Intel Xeon)"}, {"method": "r²SCAN, from the elastic constants", "program": "VASP 6.6.1", "structure_from": "r²SCAN", "calculation": "Christoffel's equation for sound", "values": {"Debye temperature": 268}, "minus_measured": {"Debye temperature": -1}}, {"method": "SCAN, from the elastic constants", "program": "VASP 6.6.1", "structure_from": "SCAN", "calculation": "Christoffel's equation for sound", "values": {"Debye temperature": 266}, "minus_measured": {"Debye temperature": -3}}], "hybrid functionals": [{"method": "B3LYP, from the polycrystal's moduli", "program": "our DFT code", "structure_from": "B3LYP", "calculation": "small strains in a hybrid", "notes": ["Our DFT code strained the relaxed crystal in B3LYP. Its stresses are corrected for a coarse k-mesh by runs of r²SCAN.", "With unscreened exchange a metal's shear constants may be further off."], "caution": "Some of these results are doubtful; see the notes after them.", "values": {"Debye temperature": 265}, "minus_measured": {"Debye temperature": -4}, "vCPU_hours": 2.4, "longest_run": "Our DFT code, B3LYP relaxation in a fixed cell for the elastic constants (2 atoms, 9×9×9 k-mesh, 3 steps): 2.9 min on 16 vCPUs (AMD EPYC)", "notes_on_the_results": {"notes": ["r²SCAN has next to no gap there, so that correction is rough.", "With 1,000 k-points on the coarse mesh in place of 729, the bulk and shear moduli are 44.5 and 33.1 GPa, and single strains' stiffnesses move by up to 1%."]}}, {"method": "HSE06+D3, from the polycrystal's moduli", "program": "our DFT code", "structure_from": "HSE06+D3", "calculation": "small strains in HSE06", "notes": ["Our DFT code strained the relaxed crystal in HSE06+D3. Its stresses are corrected for a coarse k-mesh by runs of r²SCAN+rVV10."], "values": {"Debye temperature": 279}, "minus_measured": {"Debye temperature": 10}, "vCPU_hours": 0.26, "longest_run": "Our DFT code, r²SCAN+rVV10 relaxation in a fixed cell for the elastic constants (2 atoms, 1,024 k-points, 3 steps): 34 s on 4 vCPUs (Intel Xeon)"}, {"method": "HSE06, from the polycrystal's moduli", "program": "our DFT code", "structure_from": "HSE06", "calculation": "small strains in HSE06", "notes": ["Our DFT code strained the relaxed crystal in HSE06. Its stresses are corrected for a coarse k-mesh by runs of r²SCAN."], "values": {"Debye temperature": 275}, "minus_measured": {"Debye temperature": 6}, "vCPU_hours": 0.66, "longest_run": "Our DFT code, r²SCAN relaxation in a fixed cell for the elastic constants (2 atoms, 19×19×19 k-mesh, 3 steps): 46 s on 16 vCPUs (Intel Xeon)"}, {"method": "HSEsol, from the polycrystal's moduli", "program": "our DFT code", "structure_from": "HSEsol", "calculation": "small strains in a hybrid", "notes": ["Our DFT code strained the relaxed crystal in HSEsol. Its stresses are corrected for a coarse k-mesh by runs of r²SCAN."], "values": {"Debye temperature": 278}, "minus_measured": {"Debye temperature": 9}, "vCPU_hours": 0.47, "longest_run": "Our DFT code, HSEsol relaxation in a fixed cell for the elastic constants (2 atoms, 5×5×5 k-mesh, 3 steps): 46 s on 16 vCPUs (AMD EPYC)"}, {"method": "PBE0, from the polycrystal's moduli", "program": "our DFT code", "structure_from": "PBE0", "calculation": "small strains in a hybrid", "notes": ["Our DFT code strained the relaxed crystal in PBE0. Its stresses are corrected for a coarse k-mesh by runs of r²SCAN."], "values": {"Debye temperature": 277}, "minus_measured": {"Debye temperature": 8}, "vCPU_hours": 0.68, "longest_run": "Our DFT code, PBE0 relaxation in a fixed cell for the elastic constants (2 atoms, 5×5×5 k-mesh, 3 steps): 49 s on 16 vCPUs (AMD EPYC)"}, {"method": "r²SCAN0, from the polycrystal's moduli", "program": "our DFT code", "structure_from": "r²SCAN0", "calculation": "small strains in a hybrid", "notes": ["Our DFT code strained the relaxed crystal in r²SCAN0. Its stresses are corrected for a coarse k-mesh by runs of r²SCAN."], "values": {"Debye temperature": 286}, "minus_measured": {"Debye temperature": 17}, "vCPU_hours": 0.43, "longest_run": "Our DFT code, r²SCAN relaxation in a fixed cell for the elastic constants (2 atoms, 1,024 k-points, 3 steps): 44 s on 4 vCPUs (AMD EPYC)"}, {"method": "r²SCANh, from the polycrystal's moduli", "program": "our DFT code", "structure_from": "r²SCANh", "calculation": "small strains in a hybrid", "notes": ["Our DFT code strained the relaxed crystal in r²SCANh. Its stresses are corrected for a coarse k-mesh by runs of r²SCAN."], "values": {"Debye temperature": 278}, "minus_measured": {"Debye temperature": 9}, "vCPU_hours": 0.98, "longest_run": "Our DFT code, r²SCAN relaxation in a fixed cell for the elastic constants (2 atoms, 19×19×19 k-mesh, 3 steps): 75 s on 16 vCPUs (AMD EPYC)"}]}}